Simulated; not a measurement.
{"formula": "Cr2N", "space_group": "P-31m", "property": "cell", "units": {"volume": "Å³ per atom", "a": "Å", "c": "Å"}, "notes": ["The measured volume is a single paper's, mostly at room temperature, and other papers' can differ from it by 1 or 2%.", "A calculated cell leaves out zero-point and thermal expansion, unless its method names them.", "The starting structure is a measured one from the Crystallography Open Database, with 9 atoms in the primitive cell.", "The ground states with a U are in PBE+U (U = 2.8 eV on Cr).", "Each ground state has the lowest of a few collinear magnetic orders, which needn't be the real crystal's.", "A method without structure_from relaxed the crystal itself. Its time sums all of its runs on this crystal, with any search of magnetic orders. A method with structure_from starts from that ground state, whose runs its time leaves out, and so does one with relaxed_again_from, which then relaxes the crystal by its own method. Runs on elements and free atoms, which many crystals share, are mostly left out too. Machines differ, so like runs' times can differ severalfold. K-points are counted before symmetry."], "measured": [{"quantity": "volume", "value": 9.97, "conditions": "at an unlisted temperature", "source": "Cabana et al., Inorganic Chemistry, 2004; COD 4311894"}, {"quantity": "a", "value": 4.811, "conditions": "at an unlisted temperature", "source": "Cabana et al., Inorganic Chemistry, 2004; COD 4311894"}, {"quantity": "c", "value": 4.477, "conditions": "at an unlisted temperature", "source": "Cabana et al., Inorganic Chemistry, 2004; COD 4311894"}], "calculated": {"learned potentials": [{"method": "MACE-MPA-0 (a learned potential that was trained on PBE), at its own relaxed structure and not DFT's", "program": "UPET 0.3.1; MACE 0.3.16; ASE 3.30", "calculation": "a look by learned potentials", "values": {"volume": 9.35}, "minus_measured": {"volume": -0.62}, "vCPU_hours": 0.25, "longest_run": "The learned potentials MACE-MPA-0, PET-MAD, PET-OMat and PET-OMATPES, relaxation in each (16 atoms): 44 s on 4 vCPUs (AMD EPYC)", "time_is_shared_with": ["PET-OMATPES", "PET-OMat"]}, {"method": "PET-OMat (a learned potential that was trained on PBE), at its own relaxed structure and not DFT's", "program": "UPET 0.3.1; MACE 0.3.16; ASE 3.30", "calculation": "a look by learned potentials", "values": {"volume": 9.61}, "minus_measured": {"volume": -0.36}, "vCPU_hours": 0.25, "longest_run": "The learned potentials MACE-MPA-0, PET-MAD, PET-OMat and PET-OMATPES, relaxation in each (16 atoms): 44 s on 4 vCPUs (AMD EPYC)", "time_is_shared_with": ["PET-OMATPES", "MACE-MPA-0"]}, {"method": "PET-OMATPES (a learned potential that was trained on r²SCAN), at its own relaxed structure and not DFT's", "program": "UPET 0.3.1; MACE 0.3.16; ASE 3.30", "calculation": "a look by learned potentials", "values": {"volume": 9.5}, "minus_measured": {"volume": -0.47}, "vCPU_hours": 0.25, "longest_run": "The learned potentials MACE-MPA-0, PET-MAD, PET-OMat and PET-OMATPES, relaxation in each (16 atoms): 44 s on 4 vCPUs (AMD EPYC)", "time_is_shared_with": ["PET-OMat", "MACE-MPA-0"]}], "the local density approximation": [{"method": "LDA", "program": "our DFT code", "values": {"volume": 9.12, "a": 4.685, "c": 4.319}, "minus_measured": {"volume": -0.85, "a": -0.126, "c": -0.158}, "volume_above_measured_percent": -8.5, "magnetic_order": "none", "vCPU_hours": 0.69, "longest_run": "Our DFT code, LDA single point (9 atoms, 392 k-points, spin-polarised, light settings): 54 s on 4 vCPUs (Intel Xeon)"}], "GGAs": [{"method": "AM05", "program": "VASP 6.6.1", "values": {"volume": 9.3, "a": 4.716, "c": 4.347}, "minus_measured": {"volume": -0.67, "a": -0.095, "c": -0.13}, "volume_above_measured_percent": -6.7, "magnetic_order": "none"}, {"method": "BLYP", "program": "our DFT code", "values": {"volume": 10.27, "a": 4.852, "c": 4.535}, "minus_measured": {"volume": 0.3, "a": 0.041, "c": 0.058}, "volume_above_measured_percent": 3.0, "magnetic_order": "antiferromagnetic", "vCPU_hours": 2.6, "longest_run": "Our DFT code, BLYP single point (9 atoms, 8×8×8 k-mesh, spin-polarised, light settings): 2.9 min on 4 vCPUs (Intel Xeon)"}, {"method": "PBE", "program": "VASP 6.6.1", "values": {"volume": 9.79, "a": 4.777, "c": 4.457}, "minus_measured": {"volume": -0.18, "a": -0.034, "c": -0.02}, "volume_above_measured_percent": -1.8, "magnetic_order": "antiferromagnetic"}, {"method": "PBE", "program": "our DFT code", "values": {"volume": 9.78, "a": 4.774, "c": 4.462}, "minus_measured": {"volume": -0.19, "a": -0.037, "c": -0.015}, "volume_above_measured_percent": -1.9, "magnetic_order": "antiferromagnetic", "vCPU_hours": 2.5, "longest_run": "Our DFT code, PBE single point (9 atoms, 8×8×8 k-mesh, spin-polarised, light settings): 98 s on 4 vCPUs (AMD EPYC)"}, {"method": "PBEsol", "program": "our DFT code", "values": {"volume": 9.34, "a": 4.721, "c": 4.355}, "minus_measured": {"volume": -0.63, "a": -0.09, "c": -0.122}, "volume_above_measured_percent": -6.3, "magnetic_order": "none", "vCPU_hours": 1.3, "longest_run": "Our DFT code, PBEsol single point (9 atoms, 392 k-points, spin-polarised, light settings): 3.6 min on 4 vCPUs (AMD EPYC)"}, {"method": "PBEsol", "program": "VASP 6.6.1", "values": {"volume": 9.35, "a": 4.726, "c": 4.351}, "minus_measured": {"volume": -0.62, "a": -0.085, "c": -0.126}, "volume_above_measured_percent": -6.2, "magnetic_order": "none"}, {"method": "revPBE", "program": "our DFT code", "values": {"volume": 10.04, "a": 4.809, "c": 4.511}, "minus_measured": {"volume": 0.07, "a": -0.002, "c": 0.034}, "volume_above_measured_percent": 0.7, "magnetic_order": "antiferromagnetic", "vCPU_hours": 3.1, "longest_run": "Our DFT code, revPBE single point (9 atoms, 8×8×8 k-mesh, spin-polarised, light settings): 4.8 min on 4 vCPUs (Intel Xeon)"}, {"method": "RPBE", "program": "our DFT code", "values": {"volume": 10.13, "a": 4.824, "c": 4.526}, "minus_measured": {"volume": 0.16, "a": 0.013, "c": 0.049}, "volume_above_measured_percent": 1.6, "magnetic_order": "antiferromagnetic", "vCPU_hours": 3.2, "longest_run": "Our DFT code, RPBE single point (9 atoms, 8×8×8 k-mesh, spin-polarised, light settings): 5.0 min on 4 vCPUs (Intel Xeon)"}], "GGAs with dispersion forces": [{"method": "BEEF-vdW", "program": "VASP 6.6.1", "values": {"volume": 10.03, "a": 4.804, "c": 4.515}, "minus_measured": {"volume": 0.06, "a": -0.007, "c": 0.038}, "volume_above_measured_percent": 0.6, "magnetic_order": "antiferromagnetic"}, {"method": "optB86b-vdW", "program": "VASP 6.6.1", "values": {"volume": 9.51, "a": 4.752, "c": 4.376}, "minus_measured": {"volume": -0.46, "a": -0.059, "c": -0.101}, "volume_above_measured_percent": -4.6, "magnetic_order": "none"}, {"method": "optB88-vdW", "program": "VASP 6.6.1", "values": {"volume": 9.78, "a": 4.775, "c": 4.459}, "minus_measured": {"volume": -0.19, "a": -0.036, "c": -0.018}, "volume_above_measured_percent": -1.9, "magnetic_order": "antiferromagnetic"}, {"method": "PBE+D3", "program": "our DFT code", "values": {"volume": 9.46, "a": 4.735, "c": 4.385}, "minus_measured": {"volume": -0.51, "a": -0.076, "c": -0.092}, "volume_above_measured_percent": -5.1, "magnetic_order": "antiferromagnetic, undecided", "vCPU_hours": 2.6, "longest_run": "Our DFT code, PBE+D3 single point (9 atoms, 8×8×8 k-mesh, spin-polarised, light settings): 1.9 min on 4 vCPUs (Intel Xeon)"}, {"method": "rev-vdW-DF2", "program": "VASP 6.6.1", "values": {"volume": 9.53, "a": 4.755, "c": 4.378}, "minus_measured": {"volume": -0.44, "a": -0.056, "c": -0.099}, "volume_above_measured_percent": -4.5, "magnetic_order": "none"}, {"method": "revPBE+D3", "program": "our DFT code", "values": {"volume": 9.43, "a": 4.718, "c": 4.4}, "minus_measured": {"volume": -0.54, "a": -0.093, "c": -0.077}, "volume_above_measured_percent": -5.5, "magnetic_order": "antiferromagnetic, undecided", "vCPU_hours": 2.4, "longest_run": "Our DFT code, revPBE+D3 single point (9 atoms, 8×8×8 k-mesh, spin-polarised, light settings): 1.8 min on 4 vCPUs (AMD EPYC)"}, {"method": "rVV10", "program": "VASP 6.6.1", "values": {"volume": 9.99, "a": 4.802, "c": 4.501}, "minus_measured": {"volume": 0.02, "a": -0.009, "c": 0.024}, "volume_above_measured_percent": 0.2, "magnetic_order": "antiferromagnetic"}, {"method": "vdW-DF-cx", "program": "VASP 6.6.1", "values": {"volume": 9.41, "a": 4.736, "c": 4.36}, "minus_measured": {"volume": -0.56, "a": -0.075, "c": -0.117}, "volume_above_measured_percent": -5.6, "magnetic_order": "none"}, {"method": "vdW-DF2", "program": "VASP 6.6.1", "values": {"volume": 10.58, "a": 4.893, "c": 4.594}, "minus_measured": {"volume": 0.61, "a": 0.082, "c": 0.117}, "volume_above_measured_percent": 6.2, "magnetic_order": "antiferromagnetic"}, {"method": "vdW-DF3-opt2", "program": "VASP 6.6.1", "values": {"volume": 9.49, "a": 4.751, "c": 4.372}, "minus_measured": {"volume": -0.48, "a": -0.06, "c": -0.105}, "volume_above_measured_percent": -4.8, "magnetic_order": "none"}], "meta-GGAs": [{"method": "LAK", "program": "VASP 6.6.1", "values": {"volume": 10.86, "a": 4.952, "c": 4.604}, "minus_measured": {"volume": 0.89, "a": 0.141, "c": 0.127}, "volume_above_measured_percent": 8.9, "magnetic_order": "antiferromagnetic"}, {"method": "MS2", "program": "VASP 6.6.1", "notes": ["In our tests on magnetic metals, MS2's runs in VASP on one structure settled in states up to 0.17 eV per atom apart."], "values": {"volume": 10.01, "a": 4.81, "c": 4.495}, "minus_measured": {"volume": 0.04, "a": -0.001, "c": 0.018}, "volume_above_measured_percent": 0.4, "magnetic_order": "antiferromagnetic"}, {"method": "revTPSS", "program": "VASP 6.6.1", "values": {"volume": 9.71, "a": 4.747, "c": 4.479}, "minus_measured": {"volume": -0.26, "a": -0.064, "c": 0.002}, "volume_above_measured_percent": -2.6, "magnetic_order": "antiferromagnetic"}, {"method": "r²SCAN", "program": "our DFT code", "values": {"volume": 10.27, "a": 4.852, "c": 4.534}, "minus_measured": {"volume": 0.3, "a": 0.041, "c": 0.057}, "volume_above_measured_percent": 3.0, "magnetic_order": "antiferromagnetic", "vCPU_hours": 3.3, "longest_run": "Our DFT code, r²SCAN single point (9 atoms, 8×8×8 k-mesh, spin-polarised, light settings): 1.9 min on 4 vCPUs (Intel Xeon)"}, {"method": "r²SCAN", "program": "VASP 6.6.1", "values": {"volume": 10.29, "a": 4.857, "c": 4.535}, "minus_measured": {"volume": 0.32, "a": 0.046, "c": 0.058}, "volume_above_measured_percent": 3.2, "magnetic_order": "antiferromagnetic"}, {"method": "r²SCAN", "program": "ABINIT 10.8.3", "values": {"volume": 10.29, "a": 4.856, "c": 4.535}, "minus_measured": {"volume": 0.32, "a": 0.045, "c": 0.058}, "volume_above_measured_percent": 3.2, "magnetic_order": "antiferromagnetic"}, {"method": "r²SCAN+D3", "program": "our DFT code", "values": {"volume": 10.12, "a": 4.826, "c": 4.515}, "minus_measured": {"volume": 0.15, "a": 0.015, "c": 0.038}, "volume_above_measured_percent": 1.5, "magnetic_order": "antiferromagnetic", "vCPU_hours": 4.2, "longest_run": "Our DFT code, r²SCAN+D3 single point (9 atoms, 8×8×8 k-mesh, spin-polarised, light settings): 3.6 min on 16 vCPUs (Intel Xeon)"}, {"method": "r²SCAN+D4", "program": "our DFT code", "values": {"volume": 10.15, "a": 4.833, "c": 4.519}, "minus_measured": {"volume": 0.18, "a": 0.022, "c": 0.042}, "volume_above_measured_percent": 1.8, "magnetic_order": "antiferromagnetic", "vCPU_hours": 3.8, "longest_run": "Our DFT code, r²SCAN+D4 single point (9 atoms, 8×8×8 k-mesh, spin-polarised, light settings): 4.5 min on 16 vCPUs (Intel Xeon)"}, {"method": "r²SCAN+rVV10", "program": "our DFT code", "values": {"volume": 10.16, "a": 4.833, "c": 4.521}, "minus_measured": {"volume": 0.19, "a": 0.022, "c": 0.044}, "volume_above_measured_percent": 1.9, "magnetic_order": "antiferromagnetic", "vCPU_hours": 3.7, "longest_run": "Our DFT code, r²SCAN+rVV10 single point (9 atoms, 8×8×8 k-mesh, spin-polarised, light settings): 3.0 min on 16 vCPUs (Intel Xeon)"}, {"method": "r²SCAN-L", "program": "VASP 6.6.1", "values": {"volume": 10.09, "a": 4.818, "c": 4.516}, "minus_measured": {"volume": 0.12, "a": 0.007, "c": 0.039}, "volume_above_measured_percent": 1.2, "magnetic_order": "antiferromagnetic"}, {"method": "SCAN", "program": "VASP 6.6.1", "values": {"volume": 10.13, "a": 4.828, "c": 4.516}, "minus_measured": {"volume": 0.16, "a": 0.017, "c": 0.039}, "volume_above_measured_percent": 1.6, "magnetic_order": "antiferromagnetic"}], "functionals with a Hubbard U": [{"method": "PBE+U", "program": "our DFT code", "values": {"volume": 12.21, "a": 5.148, "c": 4.789}, "minus_measured": {"volume": 2.24, "a": 0.337, "c": 0.312}, "volume_above_measured_percent": 22.5, "magnetic_order": "antiferromagnetic", "vCPU_hours": 6.8, "longest_run": "Our DFT code, PBE+U search for the lowest filling of the orbitals (9 atoms, 36 k-points, spin-polarised, light settings): 3.3 min on 4 vCPUs (Intel Xeon)"}], "hybrid functionals": [{"method": "B3LYP", "program": "our DFT code", "values": {"volume": 11.05}, "minus_measured": {"volume": 1.08}, "volume_above_measured_percent": 10.8, "magnetic_order": "antiferromagnetic", "vCPU_hours": 113, "longest_run": "Our DFT code, B3LYP relaxation (18 atoms, 96 k-points, spin-polarised, 11 steps): 95 min on 16 vCPUs (AMD EPYC)"}, {"method": "HSE06", "program": "our DFT code", "values": {"volume": 11.07, "a": 4.988, "c": 4.625}, "minus_measured": {"volume": 1.1, "a": 0.177, "c": 0.148}, "volume_above_measured_percent": 11.1, "magnetic_order": "ferrimagnetic", "vCPU_hours": 59, "longest_run": "Our DFT code, HSE06 relaxation (18 atoms, 96 k-points, spin-polarised, 11 steps): 68 min on 16 vCPUs (AMD EPYC)"}, {"method": "HSE06+D3", "program": "our DFT code", "values": {"volume": 10.57}, "minus_measured": {"volume": 0.6}, "volume_above_measured_percent": 6.1, "magnetic_order": "antiferromagnetic", "vCPU_hours": 71, "longest_run": "Our DFT code, HSE06+D3 relaxation (18 atoms, 96 k-points, spin-polarised, 9 steps): 90 min on 16 vCPUs (Intel Xeon)"}, {"method": "HSEsol", "program": "our DFT code", "values": {"volume": 10.46}, "minus_measured": {"volume": 0.49}, "volume_above_measured_percent": 4.9, "magnetic_order": "ferrimagnetic", "vCPU_hours": 61, "longest_run": "Our DFT code, HSEsol relaxation (18 atoms, 96 k-points, spin-polarised, 16 steps): 79 min on 16 vCPUs (AMD EPYC)"}, {"method": "PBE0", "program": "our DFT code", "values": {"volume": 10.98}, "minus_measured": {"volume": 1.01}, "volume_above_measured_percent": 10.1, "magnetic_order": "antiferromagnetic", "vCPU_hours": 145, "longest_run": "Our DFT code, PBE0 relaxation, unfinished (18 atoms, 96 k-points, spin-polarised): 5.0 h on 16 vCPUs (AMD EPYC)"}, {"method": "r²SCAN0", "program": "our DFT code", "values": {"volume": 11.29, "a": 5.015, "c": 4.666}, "minus_measured": {"volume": 1.32, "a": 0.204, "c": 0.189}, "volume_above_measured_percent": 13.3, "magnetic_order": "antiferromagnetic", "vCPU_hours": 85, "longest_run": "Our DFT code, r²SCAN0 relaxation (18 atoms, 96 k-points, spin-polarised, 7 steps): 72 min on 16 vCPUs (AMD EPYC)"}, {"method": "r²SCANh", "program": "our DFT code", "values": {"volume": 10.89, "a": 4.964, "c": 4.593}, "minus_measured": {"volume": 0.92, "a": 0.153, "c": 0.116}, "volume_above_measured_percent": 9.2, "magnetic_order": "ferrimagnetic", "vCPU_hours": 165, "longest_run": "Our DFT code, r²SCANh relaxation (18 atoms, 96 k-points, spin-polarised, 14 steps): 4.9 h on 16 vCPUs (AMD EPYC)"}]}, "without_a_value": [{"methods": ["OFR2 in VASP"], "why": "It gave no result. The electrons settled in another state when the bands were calculated."}], "notes_on_the_results": {"notes_on_several_methods": [{"methods": ["B3LYP", "HSE06+D3", "HSEsol", "PBE0"], "note": "Its relaxed structure has space group C2/m."}]}}